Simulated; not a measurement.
{"formula": "CdF2", "space_group": "Fm-3m", "property": "stiffness", "units": {"elastic constant C₁₁": "GPa", "elastic constant C₁₂": "GPa", "elastic constant C₄₄": "GPa", "hardness": "GPa"}, "notes": ["A hardness depends on the load, and on the sample's defects and grain size.", "The starting structure is a measured one from the Crystallography Open Database, with 3 atoms in the primitive cell.", "A method without structure_from relaxed the crystal itself. Its time sums all of its runs on this crystal, with any search of magnetic orders. A method with structure_from starts from that ground state, whose runs its time leaves out, and so does one with relaxed_again_from, which then relaxes the crystal by its own method. Runs on elements and free atoms, which many crystals share, are mostly left out too. Machines differ, so like runs' times can differ severalfold. K-points are counted before symmetry."], "measured": [{"quantity": "elastic constant C₁₁", "value": 182.7, "source": "quoted by Popov et al., 2010"}, {"quantity": "elastic constant C₁₂", "value": 66.7, "source": "quoted by Popov et al., 2010"}, {"quantity": "elastic constant C₄₄", "value": 21.8, "source": "quoted by Popov et al., 2010"}, {"quantity": "hardness", "value": 1.53, "conditions": "a Vickers hardness, on the (111) face, on a single crystal", "source": "quoted by Buchinskaya et al., Crystallography Reports, 2025"}], "calculated": {"the local density approximation": [{"method": "LDA", "program": "our DFT code", "structure_from": "LDA", "calculation": "small strains", "values": {"elastic constant C₁₁": 205, "elastic constant C₁₂": 87.9, "elastic constant C₄₄": 25.4}, "minus_measured": {"elastic constant C₁₁": 22, "elastic constant C₁₂": 21.2, "elastic constant C₄₄": 3.6}, "vCPU_hours": 0.0067, "longest_run": "Our DFT code, LDA relaxation in a fixed cell for the elastic constants (3 atoms, 8×8×8 k-mesh, 3 steps): 3 s on 4 vCPUs (Intel Xeon)"}], "GGAs": [{"method": "AM05", "program": "VASP 6.6.1", "structure_from": "AM05", "calculation": "small strains", "values": {"elastic constant C₁₁": 176, "elastic constant C₁₂": 64.5, "elastic constant C₄₄": 18.3}, "minus_measured": {"elastic constant C₁₁": -7, "elastic constant C₁₂": -2.2, "elastic constant C₄₄": -3.5}}, {"method": "BLYP", "program": "our DFT code", "structure_from": "BLYP", "calculation": "small strains", "values": {"elastic constant C₁₁": 158, "elastic constant C₁₂": 54.5, "elastic constant C₄₄": 14.6}, "minus_measured": {"elastic constant C₁₁": -25, "elastic constant C₁₂": -12.2, "elastic constant C₄₄": -7.2}, "vCPU_hours": 0.0067, "longest_run": "Our DFT code, BLYP relaxation in a fixed cell for the elastic constants (3 atoms, 432 k-points, 3 steps): 3 s on 4 vCPUs (Intel Xeon)"}, {"method": "PBE", "program": "our DFT code", "structure_from": "PBE", "calculation": "small strains", "values": {"elastic constant C₁₁": 164, "elastic constant C₁₂": 58.4, "elastic constant C₄₄": 16.0}, "minus_measured": {"elastic constant C₁₁": -19, "elastic constant C₁₂": -8.3, "elastic constant C₄₄": -5.8}, "vCPU_hours": 0.0089, "longest_run": "Our DFT code, PBE relaxation in a fixed cell for the elastic constants (3 atoms, 432 k-points, 3 steps): 4 s on 4 vCPUs (Intel Xeon)"}, {"method": "PBEsol", "program": "our DFT code", "structure_from": "PBEsol", "calculation": "small strains", "values": {"elastic constant C₁₁": 183, "elastic constant C₁₂": 71.5, "elastic constant C₄₄": 20.4}, "minus_measured": {"elastic constant C₁₁": 0, "elastic constant C₁₂": 4.8, "elastic constant C₄₄": -1.4}, "vCPU_hours": 0.016, "longest_run": "Our DFT code, PBEsol relaxation in a fixed cell for the elastic constants (3 atoms, 8×8×8 k-mesh, 3 steps): 11 s on 4 vCPUs (Intel Xeon)"}, {"method": "revPBE", "program": "our DFT code", "structure_from": "revPBE", "calculation": "small strains", "values": {"elastic constant C₁₁": 150, "elastic constant C₁₂": 48.1, "elastic constant C₄₄": 11.8}, "minus_measured": {"elastic constant C₁₁": -33, "elastic constant C₁₂": -18.6, "elastic constant C₄₄": -10.0}, "vCPU_hours": 0.0056, "longest_run": "Our DFT code, revPBE relaxation in a fixed cell for the elastic constants (3 atoms, 432 k-points, 3 steps): 3 s on 4 vCPUs (Intel Xeon)"}, {"method": "RPBE", "program": "our DFT code", "structure_from": "RPBE", "calculation": "small strains", "values": {"elastic constant C₁₁": 146, "elastic constant C₁₂": 45.2, "elastic constant C₄₄": 10.5}, "minus_measured": {"elastic constant C₁₁": -37, "elastic constant C₁₂": -21.5, "elastic constant C₄₄": -11.3}, "vCPU_hours": 0.0044, "longest_run": "Our DFT code, RPBE relaxation in a fixed cell for the elastic constants (3 atoms, 432 k-points, 2 steps): 2 s on 4 vCPUs (Intel Xeon)"}], "GGAs with dispersion forces": [{"method": "BEEF-vdW", "program": "VASP 6.6.1", "structure_from": "BEEF-vdW", "calculation": "small strains", "values": {"elastic constant C₁₁": 155, "elastic constant C₁₂": 50.5, "elastic constant C₄₄": 15.2}, "minus_measured": {"elastic constant C₁₁": -28, "elastic constant C₁₂": -16.2, "elastic constant C₄₄": -6.6}}, {"method": "optB86b-vdW", "program": "VASP 6.6.1", "structure_from": "optB86b-vdW", "calculation": "small strains", "values": {"elastic constant C₁₁": 177, "elastic constant C₁₂": 68.8, "elastic constant C₄₄": 20.0}, "minus_measured": {"elastic constant C₁₁": -6, "elastic constant C₁₂": 2.1, "elastic constant C₄₄": -1.8}}, {"method": "optB88-vdW", "program": "VASP 6.6.1", "structure_from": "optB88-vdW", "calculation": "small strains", "values": {"elastic constant C₁₁": 175, "elastic constant C₁₂": 67.8, "elastic constant C₄₄": 19.6}, "minus_measured": {"elastic constant C₁₁": -8, "elastic constant C₁₂": 1.1, "elastic constant C₄₄": -2.2}}, {"method": "PBE+D3", "program": "our DFT code", "structure_from": "PBE+D3", "calculation": "small strains", "values": {"elastic constant C₁₁": 170, "elastic constant C₁₂": 63.5, "elastic constant C₄₄": 18.6}, "minus_measured": {"elastic constant C₁₁": -13, "elastic constant C₁₂": -3.2, "elastic constant C₄₄": -3.2}, "vCPU_hours": 0.0078, "longest_run": "Our DFT code, PBE+D3 relaxation in a fixed cell for the elastic constants (3 atoms, 432 k-points, 3 steps): 4 s on 4 vCPUs (Intel Xeon)"}, {"method": "rev-vdW-DF2", "program": "VASP 6.6.1", "structure_from": "rev-vdW-DF2", "calculation": "small strains", "values": {"elastic constant C₁₁": 174, "elastic constant C₁₂": 66.5, "elastic constant C₄₄": 19.5}, "minus_measured": {"elastic constant C₁₁": -9, "elastic constant C₁₂": -0.2, "elastic constant C₄₄": -2.3}}, {"method": "revPBE+D3", "program": "our DFT code", "structure_from": "revPBE+D3", "calculation": "small strains", "values": {"elastic constant C₁₁": 162, "elastic constant C₁₂": 57.3, "elastic constant C₄₄": 17.0}, "minus_measured": {"elastic constant C₁₁": -21, "elastic constant C₁₂": -9.4, "elastic constant C₄₄": -4.8}, "vCPU_hours": 0.0067, "longest_run": "Our DFT code, revPBE+D3 relaxation in a fixed cell for the elastic constants (3 atoms, 432 k-points, 3 steps): 4 s on 4 vCPUs (Intel Xeon)"}, {"method": "rVV10", "program": "VASP 6.6.1", "structure_from": "rVV10", "calculation": "small strains", "values": {"elastic constant C₁₁": 172, "elastic constant C₁₂": 69.4, "elastic constant C₄₄": 19.9}, "minus_measured": {"elastic constant C₁₁": -11, "elastic constant C₁₂": 2.7, "elastic constant C₄₄": -1.9}}, {"method": "vdW-DF-cx", "program": "VASP 6.6.1", "structure_from": "vdW-DF-cx", "calculation": "small strains", "values": {"elastic constant C₁₁": 178, "elastic constant C₁₂": 67.6, "elastic constant C₄₄": 20.1}, "minus_measured": {"elastic constant C₁₁": -5, "elastic constant C₁₂": 0.9, "elastic constant C₄₄": -1.7}}, {"method": "vdW-DF2", "program": "VASP 6.6.1", "structure_from": "vdW-DF2", "calculation": "small strains", "values": {"elastic constant C₁₁": 157, "elastic constant C₁₂": 58.8, "elastic constant C₄₄": 17.0}, "minus_measured": {"elastic constant C₁₁": -26, "elastic constant C₁₂": -7.9, "elastic constant C₄₄": -4.8}}, {"method": "vdW-DF3-opt2", "program": "VASP 6.6.1", "structure_from": "vdW-DF3-opt2", "calculation": "small strains", "values": {"elastic constant C₁₁": 178, "elastic constant C₁₂": 69.0, "elastic constant C₄₄": 20.4}, "minus_measured": {"elastic constant C₁₁": -5, "elastic constant C₁₂": 2.3, "elastic constant C₄₄": -1.4}}], "meta-GGAs": [{"method": "LAK", "program": "VASP 6.6.1", "structure_from": "LAK", "calculation": "small strains", "values": {"elastic constant C₁₁": 194, "elastic constant C₁₂": 76.5, "elastic constant C₄₄": 28.1}, "minus_measured": {"elastic constant C₁₁": 11, "elastic constant C₁₂": 9.8, "elastic constant C₄₄": 6.3}}, {"method": "MS2", "program": "VASP 6.6.1", "structure_from": "MS2", "calculation": "small strains", "values": {"elastic constant C₁₁": 184, "elastic constant C₁₂": 71.3, "elastic constant C₄₄": 22.1}, "minus_measured": {"elastic constant C₁₁": 1, "elastic constant C₁₂": 4.6, "elastic constant C₄₄": 0.3}}, {"method": "OFR2", "program": "VASP 6.6.1", "structure_from": "OFR2", "calculation": "small strains", "values": {"elastic constant C₁₁": 186, "elastic constant C₁₂": 74.8, "elastic constant C₄₄": 22.6}, "minus_measured": {"elastic constant C₁₁": 3, "elastic constant C₁₂": 8.1, "elastic constant C₄₄": 0.8}}, {"method": "revTPSS", "program": "VASP 6.6.1", "structure_from": "revTPSS", "calculation": "small strains", "values": {"elastic constant C₁₁": 175, "elastic constant C₁₂": 65.8, "elastic constant C₄₄": 22.0}, "minus_measured": {"elastic constant C₁₁": -8, "elastic constant C₁₂": -0.9, "elastic constant C₄₄": 0.2}}, {"method": "r²SCAN", "program": "our DFT code", "structure_from": "r²SCAN", "calculation": "small strains", "values": {"elastic constant C₁₁": 191, "elastic constant C₁₂": 74.2, "elastic constant C₄₄": 24.0}, "minus_measured": {"elastic constant C₁₁": 8, "elastic constant C₁₂": 7.5, "elastic constant C₄₄": 2.2}, "vCPU_hours": 0.013, "longest_run": "Our DFT code, r²SCAN relaxation in a fixed cell for the elastic constants (3 atoms, 8×8×8 k-mesh, 3 steps): 6 s on 4 vCPUs (Intel Xeon)"}, {"method": "r²SCAN", "program": "VASP 6.6.1", "structure_from": "r²SCAN", "calculation": "small strains", "values": {"elastic constant C₁₁": 192, "elastic constant C₁₂": 74.6, "elastic constant C₄₄": 24.2}, "minus_measured": {"elastic constant C₁₁": 9, "elastic constant C₁₂": 7.9, "elastic constant C₄₄": 2.4}}, {"method": "r²SCAN+D3", "program": "our DFT code", "structure_from": "r²SCAN+D3", "calculation": "small strains", "values": {"elastic constant C₁₁": 194, "elastic constant C₁₂": 76.5, "elastic constant C₄₄": 24.9}, "minus_measured": {"elastic constant C₁₁": 11, "elastic constant C₁₂": 9.8, "elastic constant C₄₄": 3.1}, "vCPU_hours": 0.021, "longest_run": "Our DFT code, r²SCAN+D3 relaxation in a fixed cell for the elastic constants (3 atoms, 8×8×8 k-mesh, 3 steps): 14 s on 4 vCPUs (Intel Xeon)"}, {"method": "r²SCAN+D4", "program": "our DFT code", "structure_from": "r²SCAN+D4", "calculation": "small strains", "values": {"elastic constant C₁₁": 194, "elastic constant C₁₂": 76.1, "elastic constant C₄₄": 24.6}, "minus_measured": {"elastic constant C₁₁": 11, "elastic constant C₁₂": 9.4, "elastic constant C₄₄": 2.8}, "vCPU_hours": 0.056, "longest_run": "Our DFT code, r²SCAN+D4 relaxation in a fixed cell for the elastic constants (3 atoms, 8×8×8 k-mesh, 3 steps): 23 s on 4 vCPUs (Intel Xeon)"}, {"method": "r²SCAN+rVV10", "program": "our DFT code", "structure_from": "r²SCAN+rVV10", "calculation": "small strains", "values": {"elastic constant C₁₁": 196, "elastic constant C₁₂": 78.9, "elastic constant C₄₄": 25.4}, "minus_measured": {"elastic constant C₁₁": 13, "elastic constant C₁₂": 12.2, "elastic constant C₄₄": 3.6}, "vCPU_hours": 0.016, "longest_run": "Our DFT code, r²SCAN+rVV10 relaxation in a fixed cell for the elastic constants (3 atoms, 8×8×8 k-mesh, 3 steps): 7 s on 4 vCPUs (Intel Xeon)"}, {"method": "SCAN", "program": "VASP 6.6.1", "structure_from": "SCAN", "calculation": "small strains", "values": {"elastic constant C₁₁": 192, "elastic constant C₁₂": 74.5, "elastic constant C₄₄": 25.5}, "minus_measured": {"elastic constant C₁₁": 9, "elastic constant C₁₂": 7.8, "elastic constant C₄₄": 3.7}}], "hybrid functionals": [{"method": "B3LYP", "program": "our DFT code", "structure_from": "B3LYP", "calculation": "small strains in a hybrid", "notes": ["Our DFT code strained the relaxed crystal in B3LYP. Its stresses are corrected for a coarse k-mesh by runs of r²SCAN."], "values": {"elastic constant C₁₁": 176, "elastic constant C₁₂": 62.4, "elastic constant C₄₄": 18.7}, "minus_measured": {"elastic constant C₁₁": -7, "elastic constant C₁₂": -4.3, "elastic constant C₄₄": -3.1}, "vCPU_hours": 0.047, "longest_run": "Our DFT code, r²SCAN relaxation in a fixed cell for the elastic constants (3 atoms, 432 k-points, 3 steps): 5 s on 4 vCPUs (AMD EPYC)"}, {"method": "HSE06", "program": "our DFT code", "structure_from": "HSE06", "calculation": "small strains in HSE06", "notes": ["Our DFT code strained the relaxed crystal in HSE06. Its stresses are corrected for a coarse k-mesh by runs of r²SCAN."], "values": {"elastic constant C₁₁": 182, "elastic constant C₁₂": 64.7, "elastic constant C₄₄": 19.6}, "minus_measured": {"elastic constant C₁₁": -1, "elastic constant C₁₂": -2.0, "elastic constant C₄₄": -2.2}, "vCPU_hours": 0.13, "longest_run": "Our DFT code, r²SCAN relaxation in a fixed cell for the elastic constants (3 atoms, 432 k-points, 3 steps): 16 s on 4 vCPUs (Intel Xeon)"}, {"method": "HSE06+D3", "program": "our DFT code", "structure_from": "HSE06+D3", "calculation": "small strains in HSE06", "notes": ["Our DFT code strained the relaxed crystal in HSE06+D3. Its stresses are corrected for a coarse k-mesh by runs of r²SCAN+rVV10."], "values": {"elastic constant C₁₁": 189, "elastic constant C₁₂": 70.8, "elastic constant C₄₄": 22.4}, "minus_measured": {"elastic constant C₁₁": 6, "elastic constant C₁₂": 4.1, "elastic constant C₄₄": 0.6}, "vCPU_hours": 0.12, "longest_run": "Our DFT code, HSE06+D3 relaxation in a fixed cell for the elastic constants (3 atoms, 4×4×4 k-mesh, 2 steps): 13 s on 16 vCPUs (Intel Xeon)"}, {"method": "HSEsol", "program": "our DFT code", "structure_from": "HSEsol", "calculation": "small strains in a hybrid", "notes": ["Our DFT code strained the relaxed crystal in HSEsol. Its stresses are corrected for a coarse k-mesh by runs of r²SCAN."], "values": {"elastic constant C₁₁": 198, "elastic constant C₁₂": 76.0, "elastic constant C₄₄": 23.9}, "minus_measured": {"elastic constant C₁₁": 15, "elastic constant C₁₂": 9.3, "elastic constant C₄₄": 2.1}, "vCPU_hours": 0.097, "longest_run": "Our DFT code, HSEsol relaxation in a fixed cell for the elastic constants (3 atoms, 4×4×4 k-mesh, 4 steps): 9 s on 16 vCPUs (Intel Xeon)"}, {"method": "PBE0", "program": "our DFT code", "structure_from": "PBE0", "calculation": "small strains in a hybrid", "notes": ["Our DFT code strained the relaxed crystal in PBE0. Its stresses are corrected for a coarse k-mesh by runs of r²SCAN."], "values": {"elastic constant C₁₁": 183, "elastic constant C₁₂": 65.9, "elastic constant C₄₄": 20.2}, "minus_measured": {"elastic constant C₁₁": 0, "elastic constant C₁₂": -0.8, "elastic constant C₄₄": -1.6}, "vCPU_hours": 0.06, "longest_run": "Our DFT code, PBE0 relaxation in a fixed cell for the elastic constants (3 atoms, 4×4×4 k-mesh, 2 steps): 6 s on 16 vCPUs (Intel Xeon)"}, {"method": "r²SCAN0", "program": "our DFT code", "structure_from": "r²SCAN0", "calculation": "small strains in a hybrid", "notes": ["Our DFT code strained the relaxed crystal in r²SCAN0. Its stresses are corrected for a coarse k-mesh by runs of r²SCAN."], "values": {"elastic constant C₁₁": 200, "elastic constant C₁₂": 76.5, "elastic constant C₄₄": 26.0}, "minus_measured": {"elastic constant C₁₁": 17, "elastic constant C₁₂": 9.8, "elastic constant C₄₄": 4.2}, "vCPU_hours": 0.16, "longest_run": "Our DFT code, r²SCAN0 relaxation in a fixed cell for the elastic constants (3 atoms, 4×4×4 k-mesh, 2 steps): 25 s on 16 vCPUs (AMD EPYC)"}, {"method": "r²SCANh", "program": "our DFT code", "structure_from": "r²SCANh", "calculation": "small strains in a hybrid", "notes": ["Our DFT code strained the relaxed crystal in r²SCANh. Its stresses are corrected for a coarse k-mesh by runs of r²SCAN."], "values": {"elastic constant C₁₁": 195, "elastic constant C₁₂": 75.2, "elastic constant C₄₄": 24.7}, "minus_measured": {"elastic constant C₁₁": 12, "elastic constant C₁₂": 8.5, "elastic constant C₄₄": 2.9}, "vCPU_hours": 0.066, "longest_run": "Our DFT code, r²SCANh relaxation in a fixed cell for the elastic constants (3 atoms, 4×4×4 k-mesh, 2 steps): 6 s on 16 vCPUs (AMD EPYC)"}]}}